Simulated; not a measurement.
{"formula": "GaAs", "space_group": "F-43m", "property": "formation and cohesive energy", "units": {"formation energy": "eV per atom", "cohesive energy": "eV per atom"}, "notes": ["A measured enthalpy of formation is usually for about 298 K, and from the elements in their standard states. It includes zero-point motion and the heat that the compound and its elements take up from 0 K, which a calculated formation energy leaves out.", "A measured cohesive energy includes spin–orbit coupling, which usually lowers it, and which matters only with heavier elements. Zero-point motion, which a calculated one leaves out, lowers it too, unless that has been taken out.", "The measured volume is a single paper's, mostly at room temperature, and other papers' can differ from it by 1 or 2%.", "Where a quantity has two measured values, the differences are from the first that is of the same thing as the calculation.", "The starting structure is a measured one from the Crystallography Open Database, with 2 atoms in the primitive cell.", "A method without structure_from relaxed the crystal itself. Its time sums all of its runs on this crystal, with any search of magnetic orders. A method with structure_from starts from that ground state, whose runs its time leaves out, and so does one with relaxed_again_from, which then relaxes the crystal by its own method. Runs on elements and free atoms, which many crystals share, are mostly left out too. Machines differ, so like runs' times can differ severalfold. K-points are counted before symmetry."], "measured": [{"quantity": "enthalpy of formation", "value": -0.455, "conditions": "at 298 K, by tin solution calorimetry, taken here to be of the form with space group F-43m", "source": "Yamaguchi et al., Materials Transactions, JIM, 1994"}, {"quantity": "enthalpy of formation", "value": -0.37, "conditions": "at 298 K, taken here to be of the form with space group F-43m", "source": "quoted by Stevanović et al., Physical Review B, 2012"}, {"quantity": "cohesive energy", "value": 3.34, "conditions": "with the zero-point energy taken out", "source": "quoted by Jana and Śmiga, arXiv:2611.38481, 2026"}], "calculated": {"learned potentials": [{"method": "MACE-MPA-0 (a learned potential that was trained on PBE), at its own relaxed structure and not DFT's", "program": "UPET 0.3.1; MACE 0.3.16; ASE 3.30", "values": {"formation energy": -0.35}, "minus_measured": {"formation energy": 0.105}, "vCPU_hours": 0.15, "longest_run": "The learned potentials MACE-MPA-0, PET-MAD, PET-OMat and PET-OMATPES, relaxation in each (2 atoms): 41 s on 4 vCPUs (AMD EPYC)", "time_is_shared_with": ["PET-MAD", "PET-OMATPES", "PET-OMat"]}, {"method": "PET-MAD (a learned potential that was trained on r²SCAN), at its own relaxed structure and not DFT's", "program": "UPET 0.3.1; MACE 0.3.16; ASE 3.30", "values": {"formation energy": -0.442}, "minus_measured": {"formation energy": 0.013}, "vCPU_hours": 0.15, "longest_run": "The learned potentials MACE-MPA-0, PET-MAD, PET-OMat and PET-OMATPES, relaxation in each (2 atoms): 41 s on 4 vCPUs (AMD EPYC)", "time_is_shared_with": ["PET-OMATPES", "PET-OMat", "MACE-MPA-0"]}, {"method": "PET-OMat (a learned potential that was trained on PBE), at its own relaxed structure and not DFT's", "program": "UPET 0.3.1; MACE 0.3.16; ASE 3.30", "values": {"formation energy": -0.331}, "minus_measured": {"formation energy": 0.124}, "vCPU_hours": 0.15, "longest_run": "The learned potentials MACE-MPA-0, PET-MAD, PET-OMat and PET-OMATPES, relaxation in each (2 atoms): 41 s on 4 vCPUs (AMD EPYC)", "time_is_shared_with": ["PET-MAD", "PET-OMATPES", "MACE-MPA-0"]}, {"method": "PET-OMATPES (a learned potential that was trained on r²SCAN), at its own relaxed structure and not DFT's", "program": "UPET 0.3.1; MACE 0.3.16; ASE 3.30", "values": {"formation energy": -0.448}, "minus_measured": {"formation energy": 0.007}, "vCPU_hours": 0.15, "longest_run": "The learned potentials MACE-MPA-0, PET-MAD, PET-OMat and PET-OMATPES, relaxation in each (2 atoms): 41 s on 4 vCPUs (AMD EPYC)", "time_is_shared_with": ["PET-MAD", "PET-OMat", "MACE-MPA-0"]}], "the local density approximation": [{"method": "LDA", "program": "our DFT code", "notes": ["Its PAW files were made for PBE, and in tests two programs' LDA formation energies typically differed by 0.01 eV per atom, and by 0.02 in oxides."], "values": {"formation energy": -0.323}, "minus_measured": {"formation energy": 0.132}, "volume_above_measured_percent": -2.7, "vCPU_hours": 0.024, "longest_run": "Our DFT code, LDA single point with band energies (2 atoms, 8×8×8 k-mesh, bands at 108 k-points): 8 s on 4 vCPUs (Intel Xeon)"}], "GGAs": [{"method": "AM05", "program": "VASP 6.6.1", "values": {"formation energy": -0.333}, "minus_measured": {"formation energy": 0.122}, "volume_above_measured_percent": 0.8}, {"method": "BLYP", "program": "our DFT code", "values": {"formation energy": -0.361}, "minus_measured": {"formation energy": 0.094}, "volume_above_measured_percent": 11.3, "vCPU_hours": 0.11, "longest_run": "Our DFT code, BLYP relaxation (2 atoms, 16×16×16 k-mesh, 4 steps): 56 s on 4 vCPUs (Intel Xeon)"}, {"method": "PBE", "program": "VASP 6.6.1", "values": {"formation energy": -0.351}, "minus_measured": {"formation energy": 0.104}, "volume_above_measured_percent": 4.8}, {"method": "PBE", "program": "our DFT code", "values": {"formation energy": -0.35}, "minus_measured": {"formation energy": 0.105}, "volume_above_measured_percent": 4.9, "vCPU_hours": 0.029, "longest_run": "Our DFT code, PBE relaxation (2 atoms, 7×7×7 k-mesh, 5 steps): 9 s on 4 vCPUs (Intel Xeon)"}, {"method": "PBEsol", "program": "our DFT code", "values": {"formation energy": -0.317}, "minus_measured": {"formation energy": 0.138}, "volume_above_measured_percent": 0.2, "vCPU_hours": 0.02, "longest_run": "Our DFT code, PBEsol single point (2 atoms, 6×6×6 k-mesh, spin-polarised): 5 s on 4 vCPUs (Intel Xeon)"}, {"method": "PBEsol", "program": "VASP 6.6.1", "values": {"formation energy": -0.318}, "minus_measured": {"formation energy": 0.137}, "volume_above_measured_percent": 0.4}, {"method": "revPBE", "program": "our DFT code", "values": {"formation energy": -0.334}, "minus_measured": {"formation energy": 0.121}, "volume_above_measured_percent": 7.3, "vCPU_hours": 0.048, "longest_run": "Our DFT code, revPBE relaxation (2 atoms, 16×16×16 k-mesh, 3 steps): 12 s on 4 vCPUs (Intel Xeon)"}, {"method": "RPBE", "program": "our DFT code", "values": {"formation energy": -0.331}, "minus_measured": {"formation energy": 0.124}, "volume_above_measured_percent": 8.2, "vCPU_hours": 0.043, "longest_run": "Our DFT code, RPBE relaxation (2 atoms, 16×16×16 k-mesh, 3 steps): 12 s on 4 vCPUs (Intel Xeon)"}], "GGAs with dispersion forces": [{"method": "BEEF-vdW", "program": "VASP 6.6.1", "values": {"formation energy": -0.351}, "minus_measured": {"formation energy": 0.104}, "volume_above_measured_percent": 7.2}, {"method": "optB86b-vdW", "program": "VASP 6.6.1", "values": {"formation energy": -0.33}, "minus_measured": {"formation energy": 0.125}, "volume_above_measured_percent": 2.7}, {"method": "optB88-vdW", "program": "VASP 6.6.1", "values": {"formation energy": -0.349}, "minus_measured": {"formation energy": 0.106}, "volume_above_measured_percent": 4.4}, {"method": "PBE+D3", "program": "our DFT code", "values": {"formation energy": -0.311}, "minus_measured": {"formation energy": 0.144}, "volume_above_measured_percent": 1.1, "vCPU_hours": 0.014, "longest_run": "Our DFT code, PBE+D3 relaxation (2 atoms, 7×7×7 k-mesh, 3 steps): 6 s on 4 vCPUs (Intel Xeon)"}, {"method": "rev-vdW-DF2", "program": "VASP 6.6.1", "values": {"formation energy": -0.334}, "minus_measured": {"formation energy": 0.121}, "volume_above_measured_percent": 3.1}, {"method": "revPBE+D3", "program": "our DFT code", "values": {"formation energy": -0.286}, "minus_measured": {"formation energy": 0.169}, "volume_above_measured_percent": -0.2, "vCPU_hours": 0.023, "longest_run": "Our DFT code, revPBE+D3 single point with band energies (2 atoms, 8×8×8 k-mesh, bands at 9 k-points): 5 s on 4 vCPUs (Intel Xeon)"}, {"method": "rVV10", "program": "VASP 6.6.1", "values": {"formation energy": -0.319}, "minus_measured": {"formation energy": 0.136}, "volume_above_measured_percent": 7.0}, {"method": "vdW-DF-cx", "program": "VASP 6.6.1", "values": {"formation energy": -0.315}, "minus_measured": {"formation energy": 0.14}, "volume_above_measured_percent": 1.0}, {"method": "vdW-DF2", "program": "VASP 6.6.1", "values": {"formation energy": -0.33}, "minus_measured": {"formation energy": 0.125}, "volume_above_measured_percent": 15.3}, {"method": "vdW-DF3-opt2", "program": "VASP 6.6.1", "values": {"formation energy": -0.33}, "minus_measured": {"formation energy": 0.125}, "volume_above_measured_percent": 2.7}, {"method": "BEEF-vdW, with its ensemble's spread", "program": "VASP 6.6.1", "relaxed_again_from": "r²SCAN", "uncertainty_of_the_calculation": {"formation energy": 0.06}, "values": {"formation energy": -0.351}, "minus_measured": {"formation energy": 0.104}}], "meta-GGAs": [{"method": "LAK", "program": "VASP 6.6.1", "values": {"formation energy": -0.485}, "minus_measured": {"formation energy": -0.03}, "volume_above_measured_percent": 5.6}, {"method": "MS2", "program": "VASP 6.6.1", "values": {"formation energy": -0.361}, "minus_measured": {"formation energy": 0.094}, "volume_above_measured_percent": 0.2}, {"method": "OFR2", "program": "VASP 6.6.1", "notes": ["In our tests this functional took one or more elements, which it isn't run on, to energies that seem too low by over 0.1 eV per atom. A compound could do the same."], "values": {"formation energy": -0.395}, "minus_measured": {"formation energy": 0.06}, "volume_above_measured_percent": -0.4}, {"method": "revTPSS", "program": "VASP 6.6.1", "notes": ["In our tests this functional took one or more elements, which it isn't run on, to energies that seem too low by over 0.1 eV per atom. A compound could do the same."], "values": {"formation energy": -0.314}, "minus_measured": {"formation energy": 0.141}, "volume_above_measured_percent": 1.1}, {"method": "r²SCAN", "program": "our DFT code", "values": {"formation energy": -0.454, "cohesive energy": 3.31}, "minus_measured": {"formation energy": 0.001, "cohesive energy": -0.03}, "volume_above_measured_percent": 0.7, "vCPU_hours": 0.013, "longest_run": "Our DFT code, r²SCAN relaxation (2 atoms, 7×7×7 k-mesh, 4 steps): 4 s on 4 vCPUs (Intel Xeon)", "notes_on_the_results": {"notes": ["Its formation energy is from α-Ga (space group Cmce) and black As (space group Cmce, not its usual form)."]}}, {"method": "r²SCAN", "program": "VASP 6.6.1", "values": {"formation energy": -0.451, "cohesive energy": 3.3}, "minus_measured": {"formation energy": 0.004, "cohesive energy": -0.04}, "volume_above_measured_percent": 0.8, "notes_on_the_results": {"notes": ["Its formation energy is from α-Ga (space group Cmce) and black As (space group Cmce, not its usual form)."]}}, {"method": "r²SCAN", "program": "ABINIT 10.8.3", "values": {"formation energy": -0.454}, "minus_measured": {"formation energy": 0.001}, "volume_above_measured_percent": 0.6, "notes_on_the_results": {"notes": ["Its formation energy is from α-Ga (space group Cmce) and black As (space group Cmce, not its usual form)."]}}, {"method": "r²SCAN+D3", "program": "our DFT code", "values": {"formation energy": -0.448}, "minus_measured": {"formation energy": 0.007}, "volume_above_measured_percent": -0.8, "vCPU_hours": 0.038, "longest_run": "Our DFT code, r²SCAN+D3 relaxation (2 atoms, 7×7×7 k-mesh, 4 steps): 13 s on 4 vCPUs (Intel Xeon)"}, {"method": "r²SCAN+D4", "program": "our DFT code", "values": {"formation energy": -0.45}, "minus_measured": {"formation energy": 0.005}, "volume_above_measured_percent": -0.6, "vCPU_hours": 0.029, "longest_run": "Our DFT code, r²SCAN+D4 single point (2 atoms, 6×6×6 k-mesh, spin-polarised): 9 s on 4 vCPUs (Intel Xeon)"}, {"method": "r²SCAN+rVV10", "program": "our DFT code", "values": {"formation energy": -0.441, "cohesive energy": 3.49}, "minus_measured": {"formation energy": 0.014, "cohesive energy": 0.15}, "volume_above_measured_percent": -0.4, "vCPU_hours": 0.046, "longest_run": "Our DFT code, r²SCAN+rVV10 relaxation (2 atoms, 7×7×7 k-mesh, 4 steps): 20 s on 4 vCPUs (Intel Xeon)"}, {"method": "r²SCAN-L", "program": "VASP 6.6.1", "notes": ["In our tests this functional took one or more elements, which it isn't run on, to energies that seem too low by over 0.1 eV per atom. A compound could do the same."], "values": {"formation energy": -0.407}, "minus_measured": {"formation energy": 0.048}, "volume_above_measured_percent": 2.1}, {"method": "SCAN", "program": "VASP 6.6.1", "values": {"formation energy": -0.38}, "minus_measured": {"formation energy": 0.075}, "volume_above_measured_percent": 0.3}], "hybrid functionals": [{"method": "B3LYP", "program": "our DFT code", "values": {"formation energy": -0.464}, "minus_measured": {"formation energy": -0.009}, "volume_above_measured_percent": 5.9, "vCPU_hours": 0.21, "longest_run": "Our DFT code, B3LYP single point (2 atoms, 7×7×7 k-mesh): 23 s on 16 vCPUs (Intel Xeon)"}, {"method": "HSE06", "program": "our DFT code", "values": {"formation energy": -0.452}, "minus_measured": {"formation energy": 0.003}, "volume_above_measured_percent": 1.4, "vCPU_hours": 0.34, "longest_run": "Our DFT code, HSE06 relaxation (2 atoms, 6×6×6 k-mesh, 3 steps): 58 s on 16 vCPUs (Intel Xeon)"}, {"method": "HSE06", "program": "VASP 6.6.1", "values": {"formation energy": -0.447}, "minus_measured": {"formation energy": 0.008}, "volume_above_measured_percent": 1.5}, {"method": "HSE06+D3", "program": "our DFT code", "values": {"formation energy": -0.423}, "minus_measured": {"formation energy": 0.032}, "volume_above_measured_percent": -2.3, "vCPU_hours": 0.16, "longest_run": "Our DFT code, r²SCAN+rVV10 relaxation (2 atoms, 7×7×7 k-mesh, 4 steps): 20 s on 4 vCPUs (Intel Xeon)"}, {"method": "HSEsol", "program": "our DFT code", "values": {"formation energy": -0.45}, "minus_measured": {"formation energy": 0.005}, "volume_above_measured_percent": -1.3, "vCPU_hours": 0.13, "longest_run": "Our DFT code, HSEsol relaxation (2 atoms, 6×6×6 k-mesh, 4 steps): 18 s on 16 vCPUs (Intel Xeon)"}, {"method": "PBE0", "program": "our DFT code", "values": {"formation energy": -0.463}, "minus_measured": {"formation energy": -0.008}, "volume_above_measured_percent": 1.2, "vCPU_hours": 0.14, "longest_run": "Our DFT code, PBE0 relaxation (2 atoms, 6×6×6 k-mesh, 3 steps): 15 s on 16 vCPUs (Intel Xeon)"}, {"method": "r²SCAN0", "program": "our DFT code", "values": {"formation energy": -0.524}, "minus_measured": {"formation energy": -0.069}, "volume_above_measured_percent": -0.7, "vCPU_hours": 0.46, "longest_run": "Our DFT code, r²SCAN0 relaxation (2 atoms, 6×6×6 k-mesh, 3 steps): 59 s on 16 vCPUs (Intel Xeon)"}, {"method": "r²SCANh", "program": "our DFT code", "values": {"formation energy": -0.482}, "minus_measured": {"formation energy": -0.027}, "volume_above_measured_percent": 0.1, "vCPU_hours": 0.11, "longest_run": "Our DFT code, r²SCANh relaxation (2 atoms, 6×6×6 k-mesh, 3 steps): 12 s on 16 vCPUs (Intel Xeon)"}], "the RPA": [{"method": "RPA", "program": "VASP 6.6.1", "structure_from": "r²SCAN", "qualified_as": {"formation energy": "from grey As"}, "uncertainty_of_the_calculation": {"formation energy": 0.03, "cohesive energy": 0.06}, "notes": ["The RPA's orbitals, r²SCAN's and not PBEsol's, were chosen here partly because they matched measured energies and volumes slightly better, in tests that may have included this crystal."], "values": {"formation energy": -0.44, "cohesive energy": 3.21}, "minus_measured": {"formation energy": 0.02, "cohesive energy": -0.13}}], "quantum Monte Carlo and coupled clusters": [{"method": "AFQMC", "program": "Our DFT code; VASP 6.6.1", "structure_from": "r²SCAN", "uncertainty_of_the_calculation": {"cohesive energy": 0.1}, "notes": ["Our DFT code calculated the energy by auxiliary-field quantum Monte Carlo (AFQMC) for the structure that r²SCAN relaxed, in a supercell of 8 atoms at one k-point, with a basis made from PBEsol's orbitals. VASP carried it to the infinite crystal by the random-phase approximation (RPA) on Hartree–Fock orbitals."], "values": {"cohesive energy": 3.4}, "minus_measured": {"cohesive energy": 0.06}}, {"method": "diffusion Monte Carlo", "program": "QMCPACK 4.4.0; Quantum ESPRESSO 7.5", "structure_from": "r²SCAN", "uncertainty_of_the_calculation": {"cohesive energy": 0.07}, "notes": ["In our tests, compounds of Ga, Ge, In, Sn, Pb and Bi, whose pseudopotentials have the outer d shell in the core, were bound from 0.5 eV too strongly to 1.2 too weakly for each such atom, so the cohesive energy of GaAs may be off by up to 0.60 eV per atom, beyond its error.", "Spin–orbit coupling, which is left out, lowers the free atoms by about 0.04 eV per atom, by measured or calculated levels, so the cohesive energy of GaAs is too high by up to about that much, here and in a functional alike."], "values": {"cohesive energy": 3.36}, "minus_measured": {"cohesive energy": 0.02}}]}}